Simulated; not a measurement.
{"formula": "YRh2", "space_group": "Fd-3m", "property": "cell", "units": {"volume": "Å³ per atom", "a": "Å"}, "notes": ["The measured volume is a single paper's, mostly at room temperature, and other papers' can differ from it by 1 or 2%.", "A calculated cell leaves out zero-point and thermal expansion, unless its method names them.", "The starting structure is a measured one from the Crystallography Open Database, with 6 atoms in the primitive cell.", "A method without structure_from relaxed the crystal itself. Its time sums all of its runs on this crystal, with any search of magnetic orders. A method with structure_from starts from that ground state, whose runs its time leaves out, and so does one with relaxed_again_from, which then relaxes the crystal by its own method. Runs on elements and free atoms, which many crystals share, are mostly left out too. Machines differ, so like runs' times can differ severalfold. K-points are counted before symmetry."], "measured": [{"quantity": "volume", "value": 17.49, "conditions": "at an unlisted temperature", "source": "Transactions of the American Society for Metals 53, 479, 1961; COD 1537870"}, {"quantity": "a", "value": 7.488, "conditions": "at an unlisted temperature", "source": "Transactions of the American Society for Metals 53, 479, 1961; COD 1537870"}], "calculated": {"learned potentials": [{"method": "MACE-MPA-0 (a learned potential that was trained on PBE), at its own relaxed structure and not DFT's", "program": "UPET 0.3.1; MACE 0.3.16; ASE 3.30", "calculation": "a look by learned potentials", "values": {"volume": 18.25}, "minus_measured": {"volume": 0.76}, "vCPU_hours": 0.24, "longest_run": "The learned potentials MACE-MPA-0, PET-MAD, PET-OMat and PET-OMATPES, relaxation in each (24 atoms): 38 s on 4 vCPUs (AMD EPYC)", "time_is_shared_with": ["PET-MAD", "PET-OMATPES", "PET-OMat"]}, {"method": "PET-MAD (a learned potential that was trained on r²SCAN), at its own relaxed structure and not DFT's", "program": "UPET 0.3.1; MACE 0.3.16; ASE 3.30", "calculation": "a look by learned potentials", "values": {"volume": 17.7}, "minus_measured": {"volume": 0.21}, "vCPU_hours": 0.24, "longest_run": "The learned potentials MACE-MPA-0, PET-MAD, PET-OMat and PET-OMATPES, relaxation in each (24 atoms): 38 s on 4 vCPUs (AMD EPYC)", "time_is_shared_with": ["PET-OMATPES", "PET-OMat", "MACE-MPA-0"]}, {"method": "PET-OMat (a learned potential that was trained on PBE), at its own relaxed structure and not DFT's", "program": "UPET 0.3.1; MACE 0.3.16; ASE 3.30", "calculation": "a look by learned potentials", "values": {"volume": 17.88}, "minus_measured": {"volume": 0.39}, "vCPU_hours": 0.24, "longest_run": "The learned potentials MACE-MPA-0, PET-MAD, PET-OMat and PET-OMATPES, relaxation in each (24 atoms): 38 s on 4 vCPUs (AMD EPYC)", "time_is_shared_with": ["PET-MAD", "PET-OMATPES", "MACE-MPA-0"]}, {"method": "PET-OMATPES (a learned potential that was trained on r²SCAN), at its own relaxed structure and not DFT's", "program": "UPET 0.3.1; MACE 0.3.16; ASE 3.30", "calculation": "a look by learned potentials", "values": {"volume": 17.64}, "minus_measured": {"volume": 0.15}, "vCPU_hours": 0.24, "longest_run": "The learned potentials MACE-MPA-0, PET-MAD, PET-OMat and PET-OMATPES, relaxation in each (24 atoms): 38 s on 4 vCPUs (AMD EPYC)", "time_is_shared_with": ["PET-MAD", "PET-OMat", "MACE-MPA-0"]}], "the local density approximation": [{"method": "LDA", "program": "our DFT code", "values": {"volume": 16.76, "a": 7.382}, "minus_measured": {"volume": -0.73, "a": -0.106}, "volume_above_measured_percent": -4.2, "vCPU_hours": 0.11, "longest_run": "Our DFT code, LDA single point (6 atoms, 5×5×5 k-mesh, spin-polarised): 21 s on 4 vCPUs (Intel Xeon)"}], "GGAs": [{"method": "BLYP", "program": "our DFT code", "values": {"volume": 18.72, "a": 7.66}, "minus_measured": {"volume": 1.23, "a": 0.172}, "volume_above_measured_percent": 7.0, "vCPU_hours": 0.11, "longest_run": "Our DFT code, BLYP single point (6 atoms, 5×5×5 k-mesh, spin-polarised): 20 s on 4 vCPUs (Intel Xeon)"}, {"method": "PBE", "program": "VASP 6.6.1", "values": {"volume": 17.91, "a": 7.547}, "minus_measured": {"volume": 0.42, "a": 0.059}, "volume_above_measured_percent": 2.4}, {"method": "PBE", "program": "our DFT code", "values": {"volume": 17.91, "a": 7.546}, "minus_measured": {"volume": 0.42, "a": 0.058}, "volume_above_measured_percent": 2.4, "vCPU_hours": 0.1, "longest_run": "Our DFT code, PBE single point (6 atoms, 9×9×9 k-mesh): 16 s on 4 vCPUs (Intel Xeon)"}, {"method": "PBEsol", "program": "our DFT code", "values": {"volume": 17.19, "a": 7.444}, "minus_measured": {"volume": -0.3, "a": -0.044}, "volume_above_measured_percent": -1.8, "vCPU_hours": 0.11, "longest_run": "Our DFT code, PBEsol single point (6 atoms, 5×5×5 k-mesh, spin-polarised): 21 s on 4 vCPUs (Intel Xeon)"}, {"method": "PBEsol", "program": "VASP 6.6.1", "values": {"volume": 17.18, "a": 7.442}, "minus_measured": {"volume": -0.31, "a": -0.046}, "volume_above_measured_percent": -1.8}, {"method": "revPBE", "program": "our DFT code", "values": {"volume": 18.19, "a": 7.587}, "minus_measured": {"volume": 0.7, "a": 0.099}, "volume_above_measured_percent": 4.0, "vCPU_hours": 0.11, "longest_run": "Our DFT code, revPBE relaxation (6 atoms, 7×7×7 k-mesh, 5 steps): 20 s on 4 vCPUs (Intel Xeon)"}, {"method": "RPBE", "program": "our DFT code", "values": {"volume": 18.31, "a": 7.603}, "minus_measured": {"volume": 0.82, "a": 0.115}, "volume_above_measured_percent": 4.7, "vCPU_hours": 0.11, "longest_run": "Our DFT code, RPBE single point (6 atoms, 5×5×5 k-mesh, spin-polarised): 19 s on 4 vCPUs (Intel Xeon)"}], "GGAs with dispersion forces": [{"method": "BEEF-vdW", "program": "VASP 6.6.1", "values": {"volume": 18.17, "a": 7.583}, "minus_measured": {"volume": 0.68, "a": 0.095}, "volume_above_measured_percent": 3.8}, {"method": "optB86b-vdW", "program": "VASP 6.6.1", "values": {"volume": 17.49, "a": 7.488}, "minus_measured": {"volume": 0.0, "a": 0.0}, "volume_above_measured_percent": 0.0}, {"method": "PBE+D3", "program": "our DFT code", "values": {"volume": 17.34, "a": 7.466}, "minus_measured": {"volume": -0.15, "a": -0.022}, "volume_above_measured_percent": -0.9, "vCPU_hours": 0.12, "longest_run": "Our DFT code, PBE+D3 relaxation (6 atoms, 7×7×7 k-mesh, 5 steps): 19 s on 4 vCPUs (Intel Xeon)"}, {"method": "rev-vdW-DF2", "program": "VASP 6.6.1", "values": {"volume": 17.55, "a": 7.496}, "minus_measured": {"volume": 0.06, "a": 0.008}, "volume_above_measured_percent": 0.3}, {"method": "revPBE+D3", "program": "our DFT code", "values": {"volume": 17.12, "a": 7.434}, "minus_measured": {"volume": -0.37, "a": -0.054}, "volume_above_measured_percent": -2.1, "vCPU_hours": 0.11, "longest_run": "Our DFT code, revPBE+D3 relaxation (6 atoms, 7×7×7 k-mesh, 5 steps): 17 s on 4 vCPUs (Intel Xeon)"}, {"method": "rVV10", "program": "VASP 6.6.1", "values": {"volume": 18.33, "a": 7.605}, "minus_measured": {"volume": 0.84, "a": 0.117}, "volume_above_measured_percent": 4.8}, {"method": "vdW-DF-cx", "program": "VASP 6.6.1", "values": {"volume": 17.25, "a": 7.453}, "minus_measured": {"volume": -0.24, "a": -0.035}, "volume_above_measured_percent": -1.4}, {"method": "vdW-DF2", "program": "VASP 6.6.1", "values": {"volume": 19.28, "a": 7.735}, "minus_measured": {"volume": 1.79, "a": 0.247}, "volume_above_measured_percent": 10.2}, {"method": "vdW-DF3-opt2", "program": "VASP 6.6.1", "values": {"volume": 17.48, "a": 7.486}, "minus_measured": {"volume": -0.01, "a": -0.002}, "volume_above_measured_percent": -0.1}], "meta-GGAs": [{"method": "LAK", "program": "VASP 6.6.1", "values": {"volume": 18.46, "a": 7.624}, "minus_measured": {"volume": 0.97, "a": 0.136}, "volume_above_measured_percent": 5.5}, {"method": "MS2", "program": "VASP 6.6.1", "values": {"volume": 17.41, "a": 7.476}, "minus_measured": {"volume": -0.08, "a": -0.012}, "volume_above_measured_percent": -0.5}, {"method": "revTPSS", "program": "VASP 6.6.1", "values": {"volume": 17.33, "a": 7.465}, "minus_measured": {"volume": -0.16, "a": -0.023}, "volume_above_measured_percent": -0.9}, {"method": "r²SCAN", "program": "our DFT code", "values": {"volume": 17.57, "a": 7.499}, "minus_measured": {"volume": 0.08, "a": 0.011}, "volume_above_measured_percent": 0.4, "vCPU_hours": 0.14, "longest_run": "Our DFT code, r²SCAN relaxation (6 atoms, 7×7×7 k-mesh, 5 steps): 23 s on 4 vCPUs (Intel Xeon)"}, {"method": "r²SCAN", "program": "VASP 6.6.1", "values": {"volume": 17.57, "a": 7.499}, "minus_measured": {"volume": 0.08, "a": 0.011}, "volume_above_measured_percent": 0.4}, {"method": "r²SCAN", "program": "ABINIT 10.8.3", "values": {"volume": 17.59, "a": 7.502}, "minus_measured": {"volume": 0.1, "a": 0.014}, "volume_above_measured_percent": 0.6}, {"method": "r²SCAN+D3", "program": "our DFT code", "values": {"volume": 17.32, "a": 7.463}, "minus_measured": {"volume": -0.17, "a": -0.025}, "volume_above_measured_percent": -1.0, "vCPU_hours": 0.14, "longest_run": "Our DFT code, r²SCAN+D3 single point (6 atoms, 5×5×5 k-mesh, spin-polarised): 24 s on 4 vCPUs (Intel Xeon)"}, {"method": "r²SCAN+D4", "program": "our DFT code", "values": {"volume": 17.41, "a": 7.475}, "minus_measured": {"volume": -0.08, "a": -0.013}, "volume_above_measured_percent": -0.5, "vCPU_hours": 0.14, "longest_run": "Our DFT code, r²SCAN+D4 relaxation (6 atoms, 7×7×7 k-mesh, 5 steps): 23 s on 4 vCPUs (Intel Xeon)"}, {"method": "r²SCAN+rVV10", "program": "our DFT code", "values": {"volume": 17.38, "a": 7.472}, "minus_measured": {"volume": -0.11, "a": -0.016}, "volume_above_measured_percent": -0.6, "vCPU_hours": 0.13, "longest_run": "Our DFT code, r²SCAN+rVV10 single point (6 atoms, 5×5×5 k-mesh, spin-polarised): 21 s on 4 vCPUs (Intel Xeon)"}, {"method": "SCAN", "program": "VASP 6.6.1", "values": {"volume": 17.35, "a": 7.467}, "minus_measured": {"volume": -0.14, "a": -0.021}, "volume_above_measured_percent": -0.8}], "hybrid functionals": [{"method": "B3LYP", "program": "our DFT code", "values": {"volume": 18.11, "a": 7.575}, "minus_measured": {"volume": 0.62, "a": 0.087}, "volume_above_measured_percent": 3.5, "vCPU_hours": 0.62, "longest_run": "Our DFT code, B3LYP relaxation (6 atoms, 5×5×5 k-mesh, 5 steps): 38 s on 16 vCPUs (AMD EPYC)"}, {"method": "HSE06", "program": "our DFT code", "values": {"volume": 17.37, "a": 7.47}, "minus_measured": {"volume": -0.12, "a": -0.018}, "volume_above_measured_percent": -0.7, "vCPU_hours": 0.55, "longest_run": "Our DFT code, HSE06 relaxation (6 atoms, 5×5×5 k-mesh, 4 steps): 33 s on 16 vCPUs (AMD EPYC)"}, {"method": "HSE06", "program": "VASP 6.6.1", "values": {"volume": 17.4, "a": 7.475}, "minus_measured": {"volume": -0.09, "a": -0.013}, "volume_above_measured_percent": -0.5}, {"method": "HSE06+D3", "program": "our DFT code", "values": {"volume": 16.64, "a": 7.363}, "minus_measured": {"volume": -0.85, "a": -0.125}, "volume_above_measured_percent": -4.9, "vCPU_hours": 0.73, "longest_run": "Our DFT code, HSE06+D3 relaxation (6 atoms, 5×5×5 k-mesh, 5 steps): 62 s on 16 vCPUs (AMD EPYC)"}, {"method": "HSEsol", "program": "our DFT code", "values": {"volume": 16.92, "a": 7.405}, "minus_measured": {"volume": -0.57, "a": -0.083}, "volume_above_measured_percent": -3.3, "vCPU_hours": 0.72, "longest_run": "Our DFT code, HSEsol relaxation (6 atoms, 5×5×5 k-mesh, 5 steps): 89 s on 16 vCPUs (Intel Xeon)"}, {"method": "PBE0", "program": "our DFT code", "values": {"volume": 17.38, "a": 7.472}, "minus_measured": {"volume": -0.11, "a": -0.016}, "volume_above_measured_percent": -0.6, "vCPU_hours": 0.66, "longest_run": "Our DFT code, PBE0 relaxation (6 atoms, 5×5×5 k-mesh, 4 steps): 44 s on 16 vCPUs (AMD EPYC)"}, {"method": "r²SCAN0", "program": "our DFT code", "values": {"volume": 17.2, "a": 7.445}, "minus_measured": {"volume": -0.29, "a": -0.043}, "volume_above_measured_percent": -1.7, "vCPU_hours": 0.62, "longest_run": "Our DFT code, r²SCAN0 relaxation (6 atoms, 5×5×5 k-mesh, 5 steps): 39 s on 16 vCPUs (AMD EPYC)"}, {"method": "r²SCANh", "program": "our DFT code", "values": {"volume": 17.41, "a": 7.476}, "minus_measured": {"volume": -0.08, "a": -0.012}, "volume_above_measured_percent": -0.5, "vCPU_hours": 0.51, "longest_run": "Our DFT code, r²SCANh relaxation (6 atoms, 5×5×5 k-mesh, 4 steps): 28 s on 16 vCPUs (AMD EPYC)"}]}, "without_a_value": [{"methods": ["AM05 in VASP"], "why": "Our set-up doesn't run it."}, {"methods": ["optB88-vdW in VASP"], "why": "Our set-up doesn't run it."}, {"methods": ["r²SCAN-L in VASP"], "why": "Our set-up doesn't run it."}, {"methods": ["OFR2 in VASP"], "why": "Our set-up doesn't run it."}]}